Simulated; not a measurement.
{"formula": "SnSe", "space_group": "Pnma", "property": "formation and cohesive energy", "units": {"formation energy": "eV per atom", "cohesive energy": "eV per atom"}, "notes": ["A measured enthalpy of formation is usually for about 298 K, and from the elements in their standard states. It includes zero-point motion and the heat that the compound and its elements take up from 0 K, which a calculated formation energy leaves out.", "The starting structure is a calculated one from the Materials Project, with 8 atoms in the primitive cell.", "A method without structure_from relaxed the crystal itself. Its time sums all of its runs on this crystal, with any search of magnetic orders. A method with structure_from starts from that ground state, whose runs its time leaves out, and so does one with relaxed_again_from, which then relaxes the crystal by its own method. Runs on elements and free atoms, which many crystals share, are mostly left out too. Machines differ, so like runs' times can differ severalfold. K-points are counted before symmetry."], "measured": [{"quantity": "enthalpy of formation", "value": -0.47, "conditions": "at 298 K, taken here to be of the form with space group Pnma", "source": "quoted by Stevanović et al., Physical Review B, 2012"}, {"quantity": "cohesive energy", "value": 3.26, "conditions": "as an enthalpy, which we made from the first enthalpy of formation above and the elements' measured enthalpies of atomisation at 298 K", "source": "for the elements, Cox et al., CODATA Key Values for Thermodynamics, 1989; Grønvold et al., The Actinide Chalcogenides, 1984, as quoted by Chandrasekharaiah and Margrave, J. Phys. Chem. Ref. Data 23, 499, 1994", "remark": "Vibrations, and the free atoms' spin–orbit coupling, usually put such a value below the cohesive energy that is calculated without them, most of all with light or with heavy elements."}], "calculated": {"learned potentials": [{"method": "MACE-MPA-0 (a learned potential that was trained on PBE), at its own relaxed structure and not DFT's", "program": "UPET 0.3.1; MACE 0.3.16; ASE 3.30", "values": {"formation energy": -0.446}, "minus_measured": {"formation energy": 0.024}, "vCPU_hours": 0.34, "longest_run": "The learned potentials MACE-MPA-0, PET-MAD, PET-OMat and PET-OMATPES, relaxation in each (12 atoms): 41 s on 4 vCPUs (AMD EPYC)", "time_is_shared_with": ["PET-MAD", "PET-OMATPES", "PET-OMat"]}, {"method": "PET-MAD (a learned potential that was trained on r²SCAN), at its own relaxed structure and not DFT's", "program": "UPET 0.3.1; MACE 0.3.16; ASE 3.30", "values": {"formation energy": -0.455}, "minus_measured": {"formation energy": 0.015}, "vCPU_hours": 0.34, "longest_run": "The learned potentials MACE-MPA-0, PET-MAD, PET-OMat and PET-OMATPES, relaxation in each (12 atoms): 41 s on 4 vCPUs (AMD EPYC)", "time_is_shared_with": ["PET-OMATPES", "PET-OMat", "MACE-MPA-0"]}, {"method": "PET-OMat (a learned potential that was trained on PBE), at its own relaxed structure and not DFT's", "program": "UPET 0.3.1; MACE 0.3.16; ASE 3.30", "values": {"formation energy": -0.441}, "minus_measured": {"formation energy": 0.029}, "vCPU_hours": 0.34, "longest_run": "The learned potentials MACE-MPA-0, PET-MAD, PET-OMat and PET-OMATPES, relaxation in each (12 atoms): 41 s on 4 vCPUs (AMD EPYC)", "time_is_shared_with": ["PET-MAD", "PET-OMATPES", "MACE-MPA-0"]}, {"method": "PET-OMATPES (a learned potential that was trained on r²SCAN), at its own relaxed structure and not DFT's", "program": "UPET 0.3.1; MACE 0.3.16; ASE 3.30", "values": {"formation energy": -0.446}, "minus_measured": {"formation energy": 0.024}, "vCPU_hours": 0.34, "longest_run": "The learned potentials MACE-MPA-0, PET-MAD, PET-OMat and PET-OMATPES, relaxation in each (12 atoms): 41 s on 4 vCPUs (AMD EPYC)", "time_is_shared_with": ["PET-MAD", "PET-OMat", "MACE-MPA-0"]}], "the local density approximation": [{"method": "LDA", "program": "our DFT code", "notes": ["Its PAW files were made for PBE, and in tests two programs' LDA formation energies typically differed by 0.01 eV per atom, and by 0.02 in oxides."], "values": {"formation energy": -0.432}, "minus_measured": {"formation energy": 0.038}, "vCPU_hours": 0.39, "longest_run": "Our DFT code, LDA relaxation (8 atoms, 80 k-points, 10 steps): 1.9 min on 4 vCPUs (Intel Xeon)"}], "GGAs": [{"method": "AM05", "program": "VASP 6.6.1", "values": {"formation energy": -0.432}, "minus_measured": {"formation energy": 0.038}}, {"method": "BLYP", "program": "our DFT code", "caution": "Some of these results are doubtful; see the notes after them.", "values": {"formation energy": -0.423}, "minus_measured": {"formation energy": 0.047}, "vCPU_hours": 0.64, "longest_run": "Our DFT code, BLYP relaxation (8 atoms, 80 k-points, 25 steps): 5.4 min on 4 vCPUs (Intel Xeon)", "notes_on_the_results": {"notes": ["Its relaxation moved far from the starting structure, so its bonding may differ from the real crystal's.", "Its layers, chains or molecules are all but unbound in this functional, so its volume probably depends on where the relaxation stopped."]}}, {"method": "PBE", "program": "VASP 6.6.1", "values": {"formation energy": -0.437}, "minus_measured": {"formation energy": 0.033}}, {"method": "PBE", "program": "our DFT code", "values": {"formation energy": -0.438}, "minus_measured": {"formation energy": 0.032}, "vCPU_hours": 0.18, "longest_run": "Our DFT code, PBE single point with band energies (8 atoms, 100 k-points, bands at 125 k-points): 46 s on 4 vCPUs (Intel Xeon)"}, {"method": "PBEsol", "program": "our DFT code", "values": {"formation energy": -0.439}, "minus_measured": {"formation energy": 0.031}, "vCPU_hours": 0.55, "longest_run": "Our DFT code, PBEsol relaxation (8 atoms, 100 k-points, 8 steps): 2.8 min on 4 vCPUs (Intel Xeon)"}, {"method": "PBEsol", "program": "VASP 6.6.1", "values": {"formation energy": -0.434}, "minus_measured": {"formation energy": 0.036}}, {"method": "revPBE", "program": "our DFT code", "values": {"formation energy": -0.393}, "minus_measured": {"formation energy": 0.077}, "vCPU_hours": 0.28, "longest_run": "Our DFT code, revPBE relaxation (8 atoms, 168 k-points, 7 steps): 70 s on 4 vCPUs (Intel Xeon)"}, {"method": "RPBE", "program": "our DFT code", "values": {"formation energy": -0.383}, "minus_measured": {"formation energy": 0.087}, "vCPU_hours": 0.54, "longest_run": "Our DFT code, RPBE relaxation (8 atoms, 80 k-points, 13 steps): 5.1 min on 4 vCPUs (Intel Xeon)"}], "GGAs with dispersion forces": [{"method": "BEEF-vdW", "program": "VASP 6.6.1", "values": {"formation energy": -0.469}, "minus_measured": {"formation energy": 0.001}}, {"method": "optB86b-vdW", "program": "VASP 6.6.1", "values": {"formation energy": -0.468}, "minus_measured": {"formation energy": 0.002}}, {"method": "optB88-vdW", "program": "VASP 6.6.1", "values": {"formation energy": -0.481}, "minus_measured": {"formation energy": -0.011}}, {"method": "PBE+D3", "program": "our DFT code", "values": {"formation energy": -0.462}, "minus_measured": {"formation energy": 0.008}, "vCPU_hours": 0.29, "longest_run": "Our DFT code, PBE+D3 relaxation (8 atoms, 80 k-points, 10 steps): 2.1 min on 4 vCPUs (Intel Xeon)"}, {"method": "rev-vdW-DF2", "program": "VASP 6.6.1", "values": {"formation energy": -0.473}, "minus_measured": {"formation energy": -0.003}}, {"method": "revPBE+D3", "program": "our DFT code", "values": {"formation energy": -0.466}, "minus_measured": {"formation energy": 0.004}, "vCPU_hours": 0.42, "longest_run": "Our DFT code, revPBE+D3 relaxation (8 atoms, 100 k-points, 9 steps): 98 s on 4 vCPUs (Intel Xeon)"}, {"method": "rVV10", "program": "VASP 6.6.1", "values": {"formation energy": -0.469}, "minus_measured": {"formation energy": 0.001}}, {"method": "vdW-DF-cx", "program": "VASP 6.6.1", "values": {"formation energy": -0.454}, "minus_measured": {"formation energy": 0.016}}, {"method": "vdW-DF2", "program": "VASP 6.6.1", "values": {"formation energy": -0.489}, "minus_measured": {"formation energy": -0.019}}, {"method": "vdW-DF3-opt2", "program": "VASP 6.6.1", "values": {"formation energy": -0.466}, "minus_measured": {"formation energy": 0.004}}, {"method": "BEEF-vdW, with its ensemble's spread", "program": "VASP 6.6.1", "relaxed_again_from": "r²SCAN+rVV10", "uncertainty_of_the_calculation": {"formation energy": 0.05}, "values": {"formation energy": -0.469}, "minus_measured": {"formation energy": 0.001}}], "meta-GGAs": [{"method": "LAK", "program": "VASP 6.6.1", "values": {"formation energy": -0.419}, "minus_measured": {"formation energy": 0.051}}, {"method": "MS2", "program": "VASP 6.6.1", "values": {"formation energy": -0.407}, "minus_measured": {"formation energy": 0.063}}, {"method": "OFR2", "program": "VASP 6.6.1", "notes": ["In our tests this functional took one or more elements, which it isn't run on, to energies that seem too low by over 0.1 eV per atom. A compound could do the same."], "values": {"formation energy": -0.444}, "minus_measured": {"formation energy": 0.026}}, {"method": "r²SCAN", "program": "our DFT code", "values": {"formation energy": -0.455, "cohesive energy": 3.35}, "minus_measured": {"formation energy": 0.015, "cohesive energy": 0.09}, "vCPU_hours": 0.31, "longest_run": "Our DFT code, r²SCAN relaxation (8 atoms, 40 k-points, 9 steps): 61 s on 4 vCPUs (Intel Xeon)"}, {"method": "r²SCAN", "program": "VASP 6.6.1", "values": {"formation energy": -0.46, "cohesive energy": 3.33}, "minus_measured": {"formation energy": 0.01, "cohesive energy": 0.07}}, {"method": "r²SCAN", "program": "ABINIT 10.8.3", "values": {"formation energy": -0.455}, "minus_measured": {"formation energy": 0.015}}, {"method": "r²SCAN+D3", "program": "our DFT code", "values": {"formation energy": -0.474}, "minus_measured": {"formation energy": -0.004}, "vCPU_hours": 0.57, "longest_run": "Our DFT code, r²SCAN+D3 relaxation (8 atoms, 40 k-points, 10 steps): 1.9 min on 4 vCPUs (Intel Xeon)"}, {"method": "r²SCAN+D4", "program": "our DFT code", "values": {"formation energy": -0.479}, "minus_measured": {"formation energy": -0.009}, "vCPU_hours": 0.38, "longest_run": "Our DFT code, r²SCAN+D4 single point (8 atoms, 40 k-points, spin-polarised): 52 s on 4 vCPUs (Intel Xeon)"}, {"method": "r²SCAN+rVV10", "program": "our DFT code", "values": {"formation energy": -0.479, "cohesive energy": 3.56}, "minus_measured": {"formation energy": -0.009, "cohesive energy": 0.3}, "vCPU_hours": 0.61, "longest_run": "Our DFT code, r²SCAN+rVV10 relaxation (8 atoms, 40 k-points, 9 steps): 2.8 min on 4 vCPUs (Intel Xeon)"}, {"method": "SCAN", "program": "VASP 6.6.1", "values": {"formation energy": -0.409}, "minus_measured": {"formation energy": 0.061}}, {"method": "r²SCAN+rVV10, corrected for spin–orbit coupling", "program": "our DFT code", "structure_from": "r²SCAN+rVV10", "spin_orbit_shift_from": {"formation energy": "r²SCAN+rVV10+SOC in our DFT code", "cohesive energy": "r²SCAN+rVV10+SOC in our DFT code"}, "values": {"formation energy": -0.469}, "minus_measured": {"formation energy": 0.001}, "vCPU_hours": 0.093, "longest_run": "Our DFT code, r²SCAN+rVV10+SOC single point with band energies (8 atoms, 32 k-points, bands at 15 k-points): 21 s on 16 vCPUs (Intel Xeon)"}, {"method": "r²SCAN, corrected for spin–orbit coupling", "program": "our DFT code", "structure_from": "r²SCAN", "spin_orbit_shift_from": {"formation energy": "r²SCAN+SOC in our DFT code", "cohesive energy": "r²SCAN+SOC in our DFT code"}, "values": {"formation energy": -0.446}, "minus_measured": {"formation energy": 0.024}, "vCPU_hours": 0.22, "longest_run": "Our DFT code, r²SCAN+SOC single point with band energies (8 atoms, 32 k-points, bands at 14 k-points): 49 s on 16 vCPUs (Intel Xeon)"}], "hybrid functionals": [{"method": "B3LYP", "program": "our DFT code", "values": {"formation energy": -0.436}, "minus_measured": {"formation energy": 0.034}, "vCPU_hours": 4.5, "longest_run": "Our DFT code, B3LYP relaxation (8 atoms, 30 k-points, 8 steps): 11 min on 16 vCPUs (Intel Xeon)"}, {"method": "HSE06", "program": "our DFT code", "values": {"formation energy": -0.436}, "minus_measured": {"formation energy": 0.034}, "vCPU_hours": 2.7, "longest_run": "Our DFT code, HSE06 single point with band energies (8 atoms, 72 k-points, bands at 5 k-points): 3.9 min on 16 vCPUs (Intel Xeon)"}, {"method": "HSE06", "program": "VASP 6.6.1", "values": {"formation energy": -0.439}, "minus_measured": {"formation energy": 0.031}}, {"method": "HSE06+D3", "program": "our DFT code", "values": {"formation energy": -0.507}, "minus_measured": {"formation energy": -0.037}, "vCPU_hours": 3.5, "longest_run": "Our DFT code, HSE06 single point with band energies (8 atoms, 72 k-points, bands at 8 k-points): 4.3 min on 16 vCPUs (Intel Xeon)"}, {"method": "HSEsol", "program": "our DFT code", "values": {"formation energy": -0.454}, "minus_measured": {"formation energy": 0.016}, "vCPU_hours": 6.6, "longest_run": "Our DFT code, HSEsol relaxation (8 atoms, 30 k-points, 9 steps): 13 min on 16 vCPUs (Intel Xeon)"}, {"method": "PBE0", "program": "our DFT code", "values": {"formation energy": -0.438}, "minus_measured": {"formation energy": 0.032}, "vCPU_hours": 2.2, "longest_run": "Our DFT code, PBE0 single point with band energies (8 atoms, 72 k-points, bands at 6 k-points): 4.2 min on 16 vCPUs (Intel Xeon)"}, {"method": "r²SCAN0", "program": "our DFT code", "values": {"formation energy": -0.444}, "minus_measured": {"formation energy": 0.026}, "vCPU_hours": 2.6, "longest_run": "Our DFT code, r²SCAN0 relaxation (8 atoms, 30 k-points, 7 steps): 7.1 min on 16 vCPUs (Intel Xeon)"}, {"method": "r²SCANh", "program": "our DFT code", "values": {"formation energy": -0.452}, "minus_measured": {"formation energy": 0.018}, "vCPU_hours": 3.2, "longest_run": "Our DFT code, r²SCANh relaxation (8 atoms, 30 k-points, 8 steps): 9.4 min on 16 vCPUs (Intel Xeon)"}, {"method": "HSE06, corrected for spin–orbit coupling", "program": "our DFT code", "structure_from": "HSE06", "spin_orbit_shift_from": {"formation energy": "r²SCAN+SOC in our DFT code"}, "values": {"formation energy": -0.427}, "minus_measured": {"formation energy": 0.043}, "vCPU_hours": 0.62, "longest_run": "Our DFT code, HSE06+SOC single point with band energies (8 atoms, 18 k-points, bands at 1 k-point): 2.0 min on 16 vCPUs (AMD EPYC)"}], "the RPA": [{"method": "RPA", "program": "VASP 6.6.1", "structure_from": "r²SCAN+rVV10", "qualified_as": {"formation energy": "from white Sn"}, "uncertainty_of_the_calculation": {"formation energy": 0.03, "cohesive energy": 0.06}, "notes": ["The RPA's orbitals, r²SCAN's and not PBEsol's, were chosen here partly because they matched measured energies and volumes slightly better, in tests that may have included this crystal."], "values": {"formation energy": -0.51, "cohesive energy": 3.33}, "minus_measured": {"formation energy": -0.04, "cohesive energy": 0.07}}], "quantum Monte Carlo and coupled clusters": [{"method": "AFQMC", "program": "Our DFT code; VASP 6.6.1", "structure_from": "r²SCAN+rVV10", "uncertainty_of_the_calculation": {"cohesive energy": 0.08}, "notes": ["Our DFT code calculated the energy by auxiliary-field quantum Monte Carlo (AFQMC) for the structure that r²SCAN+rVV10 relaxed, in a supercell of 16 atoms at one k-point, with a basis made from PBEsol's orbitals. VASP carried it to the infinite crystal by the random-phase approximation (RPA) on Hartree–Fock orbitals."], "values": {"cohesive energy": 3.5}, "minus_measured": {"cohesive energy": 0.24}}, {"method": "diffusion Monte Carlo", "program": "QMCPACK 4.4.0; Quantum ESPRESSO 7.5", "structure_from": "r²SCAN+rVV10", "uncertainty_of_the_calculation": {"cohesive energy": 0.07}, "notes": ["In our tests, compounds of Ga, Ge, In, Sn, Pb and Bi, whose pseudopotentials have the outer d shell in the core, were bound from 0.5 eV too strongly to 1.2 too weakly for each such atom, so the cohesive energy of SnSe may be off by up to 0.60 eV per atom, beyond its error.", "Spin–orbit coupling, which is left out, lowers the free atoms by about 0.21 eV per atom, by measured or calculated levels, so the cohesive energy of SnSe is too high by up to about that much, here and in a functional alike."], "values": {"cohesive energy": 3.44}, "minus_measured": {"cohesive energy": 0.18}}]}, "without_a_value": [{"methods": ["revTPSS in VASP"], "why": "Our set-up doesn't run it."}, {"methods": ["r²SCAN-L in VASP"], "why": "Our set-up doesn't run it."}]}